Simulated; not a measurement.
{"formula": "CdGeP2", "space_group": "I-42d", "property": "cell", "units": {"volume": "Å³ per atom", "a": "Å", "c": "Å"}, "notes": ["The measured volume is a single paper's, mostly at room temperature, and other papers' can differ from it by 1 or 2%.", "A calculated cell leaves out zero-point and thermal expansion, unless its method names them.", "The starting structure is a measured one from the Crystallography Open Database, with 8 atoms in the primitive cell.", "A method without structure_from relaxed the crystal itself. Its time sums all of its runs on this crystal, with any search of magnetic orders. A method with structure_from starts from that ground state, whose runs its time leaves out, and so does one with relaxed_again_from, which then relaxes the crystal by its own method. Runs on elements and free atoms, which many crystals share, are mostly left out too. Machines differ, so like runs' times can differ severalfold. K-points are counted before symmetry."], "measured": [{"quantity": "volume", "value": 22.15, "conditions": "at an unlisted temperature", "source": "Zeitschrift für Kristallographie 155, 319, 1981; COD 8103559"}, {"quantity": "a", "value": 5.738, "conditions": "at an unlisted temperature", "source": "Zeitschrift für Kristallographie 155, 319, 1981; COD 8103559"}, {"quantity": "c", "value": 10.765, "conditions": "at an unlisted temperature", "source": "Zeitschrift für Kristallographie 155, 319, 1981; COD 8103559"}], "calculated": {"the local density approximation": [{"method": "LDA", "program": "our DFT code", "values": {"volume": 21.52, "a": 5.653, "c": 10.774}, "minus_measured": {"volume": -0.63, "a": -0.085, "c": 0.009}, "volume_above_measured_percent": -2.8, "vCPU_hours": 0.048, "longest_run": "Our DFT code, LDA single point with band energies (8 atoms, 147 k-points, bands at 90 k-points): 14 s on 4 vCPUs (AMD EPYC)"}], "GGAs": [{"method": "AM05", "program": "VASP 6.6.1", "values": {"volume": 22.18, "a": 5.718, "c": 10.855}, "minus_measured": {"volume": 0.03, "a": -0.02, "c": 0.09}, "volume_above_measured_percent": 0.1}, {"method": "BLYP", "program": "our DFT code", "values": {"volume": 24.52, "a": 5.911, "c": 11.226}, "minus_measured": {"volume": 2.37, "a": 0.173, "c": 0.461}, "volume_above_measured_percent": 10.7, "vCPU_hours": 0.068, "longest_run": "Our DFT code, BLYP relaxation (8 atoms, 5×5×5 k-mesh, 7 steps): 19 s on 4 vCPUs (AMD EPYC)"}, {"method": "PBE", "program": "VASP 6.6.1", "values": {"volume": 23.09, "a": 5.801, "c": 10.979}, "minus_measured": {"volume": 0.94, "a": 0.063, "c": 0.214}, "volume_above_measured_percent": 4.2}, {"method": "PBE", "program": "our DFT code", "values": {"volume": 23.09, "a": 5.802, "c": 10.975}, "minus_measured": {"volume": 0.94, "a": 0.064, "c": 0.21}, "volume_above_measured_percent": 4.2, "vCPU_hours": 0.037, "longest_run": "Our DFT code, PBE relaxation (8 atoms, 5×5×5 k-mesh, 5 steps): 10 s on 4 vCPUs (AMD EPYC)"}, {"method": "PBEsol", "program": "our DFT code", "values": {"volume": 22.11, "a": 5.713, "c": 10.839}, "minus_measured": {"volume": -0.04, "a": -0.025, "c": 0.074}, "volume_above_measured_percent": -0.2, "vCPU_hours": 0.069, "longest_run": "Our DFT code, PBEsol single point with band energies (8 atoms, 147 k-points, bands at 90 k-points): 30 s on 4 vCPUs (Intel Xeon)"}, {"method": "PBEsol", "program": "VASP 6.6.1", "values": {"volume": 22.1, "a": 5.713, "c": 10.836}, "minus_measured": {"volume": -0.05, "a": -0.025, "c": 0.071}, "volume_above_measured_percent": -0.2}, {"method": "revPBE", "program": "our DFT code", "values": {"volume": 23.6, "a": 5.849, "c": 11.039}, "minus_measured": {"volume": 1.45, "a": 0.111, "c": 0.274}, "volume_above_measured_percent": 6.5, "vCPU_hours": 0.053, "longest_run": "Our DFT code, revPBE relaxation (8 atoms, 5×5×5 k-mesh, 5 steps): 13 s on 4 vCPUs (AMD EPYC)"}, {"method": "RPBE", "program": "our DFT code", "values": {"volume": 23.8, "a": 5.867, "c": 11.064}, "minus_measured": {"volume": 1.65, "a": 0.129, "c": 0.299}, "volume_above_measured_percent": 7.4, "vCPU_hours": 0.053, "longest_run": "Our DFT code, RPBE relaxation (8 atoms, 5×5×5 k-mesh, 5 steps): 17 s on 4 vCPUs (AMD EPYC)"}], "GGAs with dispersion forces": [{"method": "BEEF-vdW", "program": "VASP 6.6.1", "values": {"volume": 23.41, "a": 5.839, "c": 10.987}, "minus_measured": {"volume": 1.26, "a": 0.101, "c": 0.222}, "volume_above_measured_percent": 5.7}, {"method": "optB86b-vdW", "program": "VASP 6.6.1", "values": {"volume": 22.6, "a": 5.765, "c": 10.88}, "minus_measured": {"volume": 0.45, "a": 0.027, "c": 0.115}, "volume_above_measured_percent": 2.0}, {"method": "optB88-vdW", "program": "VASP 6.6.1", "values": {"volume": 23.02, "a": 5.8, "c": 10.95}, "minus_measured": {"volume": 0.87, "a": 0.062, "c": 0.185}, "volume_above_measured_percent": 3.9}, {"method": "PBE+D3", "program": "our DFT code", "values": {"volume": 22.23, "a": 5.736, "c": 10.813}, "minus_measured": {"volume": 0.08, "a": -0.002, "c": 0.048}, "volume_above_measured_percent": 0.4, "vCPU_hours": 0.037, "longest_run": "Our DFT code, PBE+D3 single point with band energies (8 atoms, 147 k-points, bands at 90 k-points): 10 s on 4 vCPUs (AMD EPYC)"}, {"method": "rev-vdW-DF2", "program": "VASP 6.6.1", "values": {"volume": 22.69, "a": 5.771, "c": 10.902}, "minus_measured": {"volume": 0.54, "a": 0.033, "c": 0.137}, "volume_above_measured_percent": 2.4}, {"method": "revPBE+D3", "program": "our DFT code", "values": {"volume": 21.86, "a": 5.715, "c": 10.711}, "minus_measured": {"volume": -0.29, "a": -0.023, "c": -0.054}, "volume_above_measured_percent": -1.3, "vCPU_hours": 0.049, "longest_run": "Our DFT code, revPBE+D3 relaxation (8 atoms, 5×5×5 k-mesh, 4 steps): 13 s on 4 vCPUs (AMD EPYC)"}, {"method": "rVV10", "program": "VASP 6.6.1", "values": {"volume": 23.43, "a": 5.832, "c": 11.022}, "minus_measured": {"volume": 1.28, "a": 0.094, "c": 0.257}, "volume_above_measured_percent": 5.8}, {"method": "vdW-DF-cx", "program": "VASP 6.6.1", "values": {"volume": 22.28, "a": 5.738, "c": 10.829}, "minus_measured": {"volume": 0.13, "a": 0.0, "c": 0.064}, "volume_above_measured_percent": 0.6}, {"method": "vdW-DF2", "program": "VASP 6.6.1", "values": {"volume": 25.08, "a": 5.967, "c": 11.272}, "minus_measured": {"volume": 2.93, "a": 0.229, "c": 0.507}, "volume_above_measured_percent": 13.2}, {"method": "vdW-DF3-opt2", "program": "VASP 6.6.1", "values": {"volume": 22.58, "a": 5.761, "c": 10.888}, "minus_measured": {"volume": 0.43, "a": 0.023, "c": 0.123}, "volume_above_measured_percent": 2.0}], "meta-GGAs": [{"method": "LAK", "program": "VASP 6.6.1", "values": {"volume": 23.46, "a": 5.853, "c": 10.956}, "minus_measured": {"volume": 1.31, "a": 0.115, "c": 0.191}, "volume_above_measured_percent": 5.9}, {"method": "MS2", "program": "VASP 6.6.1", "values": {"volume": 22.21, "a": 5.74, "c": 10.786}, "minus_measured": {"volume": 0.06, "a": 0.002, "c": 0.021}, "volume_above_measured_percent": 0.3}, {"method": "OFR2", "program": "VASP 6.6.1", "values": {"volume": 22.21, "a": 5.735, "c": 10.805}, "minus_measured": {"volume": 0.06, "a": -0.003, "c": 0.04}, "volume_above_measured_percent": 0.3}, {"method": "revTPSS", "program": "VASP 6.6.1", "values": {"volume": 22.52, "a": 5.774, "c": 10.811}, "minus_measured": {"volume": 0.37, "a": 0.036, "c": 0.046}, "volume_above_measured_percent": 1.7}, {"method": "r²SCAN", "program": "our DFT code", "values": {"volume": 22.45, "a": 5.76, "c": 10.828}, "minus_measured": {"volume": 0.3, "a": 0.022, "c": 0.063}, "volume_above_measured_percent": 1.4, "vCPU_hours": 0.091, "longest_run": "Our DFT code, r²SCAN single point (8 atoms, 75 k-points, spin-polarised): 33 s on 4 vCPUs (Intel Xeon Platinum 8488C)"}, {"method": "r²SCAN", "program": "VASP 6.6.1", "values": {"volume": 22.44, "a": 5.757, "c": 10.835}, "minus_measured": {"volume": 0.29, "a": 0.019, "c": 0.07}, "volume_above_measured_percent": 1.3}, {"method": "r²SCAN", "program": "ABINIT 10.8.3", "values": {"volume": 22.5, "a": 5.762, "c": 10.842}, "minus_measured": {"volume": 0.35, "a": 0.024, "c": 0.077}, "volume_above_measured_percent": 1.6}, {"method": "r²SCAN+D3", "program": "our DFT code", "values": {"volume": 22.12, "a": 5.732, "c": 10.769}, "minus_measured": {"volume": -0.03, "a": -0.006, "c": 0.004}, "volume_above_measured_percent": -0.2, "vCPU_hours": 0.061, "longest_run": "Our DFT code, r²SCAN+D3 relaxation (8 atoms, 75 k-points, 6 steps): 22 s on 4 vCPUs (AMD EPYC)"}, {"method": "r²SCAN+D4", "program": "our DFT code", "values": {"volume": 22.21, "a": 5.739, "c": 10.79}, "minus_measured": {"volume": 0.06, "a": 0.001, "c": 0.025}, "volume_above_measured_percent": 0.3, "vCPU_hours": 0.057, "longest_run": "Our DFT code, r²SCAN+D4 relaxation (8 atoms, 75 k-points, 4 steps): 16 s on 4 vCPUs (AMD EPYC)"}, {"method": "r²SCAN+rVV10", "program": "our DFT code", "values": {"volume": 22.22, "a": 5.74, "c": 10.788}, "minus_measured": {"volume": 0.07, "a": 0.002, "c": 0.023}, "volume_above_measured_percent": 0.3, "vCPU_hours": 0.11, "longest_run": "Our DFT code, r²SCAN+rVV10 relaxation (8 atoms, 75 k-points, 4 steps): 35 s on 4 vCPUs (AMD EPYC)"}, {"method": "r²SCAN-L", "program": "VASP 6.6.1", "values": {"volume": 22.59, "a": 5.778, "c": 10.828}, "minus_measured": {"volume": 0.44, "a": 0.04, "c": 0.063}, "volume_above_measured_percent": 2.0}, {"method": "SCAN", "program": "VASP 6.6.1", "values": {"volume": 22.31, "a": 5.738, "c": 10.843}, "minus_measured": {"volume": 0.16, "a": 0.0, "c": 0.078}, "volume_above_measured_percent": 0.7}], "hybrid functionals": [{"method": "B3LYP", "program": "our DFT code", "values": {"volume": 23.51, "a": 5.845, "c": 11.011}, "minus_measured": {"volume": 1.36, "a": 0.107, "c": 0.246}, "volume_above_measured_percent": 6.1, "vCPU_hours": 1.8, "longest_run": "Our DFT code, B3LYP relaxation (8 atoms, 32 k-points, 4 steps): 5.5 min on 16 vCPUs (Intel Xeon)"}, {"method": "HSE06", "program": "our DFT code", "values": {"volume": 22.49, "a": 5.761, "c": 10.843}, "minus_measured": {"volume": 0.34, "a": 0.023, "c": 0.078}, "volume_above_measured_percent": 1.5, "vCPU_hours": 0.5, "longest_run": "Our DFT code, HSE06 relaxation (8 atoms, 32 k-points, 3 steps): 58 s on 16 vCPUs (AMD EPYC)"}, {"method": "HSE06", "program": "VASP 6.6.1", "values": {"volume": 22.47, "a": 5.752, "c": 10.864}, "minus_measured": {"volume": 0.32, "a": 0.014, "c": 0.099}, "volume_above_measured_percent": 1.4}, {"method": "HSE06+D3", "program": "our DFT code", "values": {"volume": 21.63, "a": 5.69, "c": 10.691}, "minus_measured": {"volume": -0.52, "a": -0.048, "c": -0.074}, "volume_above_measured_percent": -2.3, "vCPU_hours": 0.66, "longest_run": "Our DFT code, HSE06+D3 relaxation (8 atoms, 32 k-points, 4 steps): 80 s on 16 vCPUs (Intel Xeon)"}, {"method": "HSEsol", "program": "our DFT code", "values": {"volume": 21.87, "a": 5.701, "c": 10.768}, "minus_measured": {"volume": -0.28, "a": -0.037, "c": 0.003}, "volume_above_measured_percent": -1.3, "vCPU_hours": 0.47, "longest_run": "Our DFT code, HSEsol relaxation (8 atoms, 32 k-points, 4 steps): 48 s on 16 vCPUs (AMD EPYC)"}, {"method": "PBE0", "program": "our DFT code", "values": {"volume": 22.43, "a": 5.756, "c": 10.833}, "minus_measured": {"volume": 0.28, "a": 0.018, "c": 0.068}, "volume_above_measured_percent": 1.3, "vCPU_hours": 0.4, "longest_run": "Our DFT code, PBE0 relaxation (8 atoms, 32 k-points, 3 steps): 37 s on 16 vCPUs (AMD EPYC)"}, {"method": "r²SCAN0", "program": "our DFT code", "values": {"volume": 22.15, "a": 5.737, "c": 10.764}, "minus_measured": {"volume": 0.0, "a": -0.001, "c": -0.001}, "volume_above_measured_percent": 0.0, "vCPU_hours": 0.49, "longest_run": "Our DFT code, r²SCAN0 relaxation (8 atoms, 32 k-points, 4 steps): 43 s on 16 vCPUs (AMD EPYC)"}, {"method": "r²SCANh", "program": "our DFT code", "values": {"volume": 22.32, "a": 5.75, "c": 10.799}, "minus_measured": {"volume": 0.17, "a": 0.012, "c": 0.034}, "volume_above_measured_percent": 0.8, "vCPU_hours": 0.56, "longest_run": "Our DFT code, r²SCANh relaxation (8 atoms, 32 k-points, 4 steps): 61 s on 16 vCPUs (Intel Xeon)"}]}}